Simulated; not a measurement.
{"formula": "SmTe", "space_group": "Fm-3m", "property": "cell", "units": {"volume": "Å³ per atom", "a": "Å"}, "notes": ["The measured volume is a single paper's, mostly at room temperature, and other papers' can differ from it by 1 or 2%.", "A calculated cell leaves out zero-point and thermal expansion, unless its method names them.", "The starting structure is a measured one from the Crystallography Open Database, with 2 atoms in the primitive cell.", "Our PAW files hold the 4f electrons of Sm in the core, as those of a trivalent ion, so its 4f moments and levels are left out unless a method treats that shell by name. The crystal may really hold Sm²⁺, and values for the trivalent ion would then be far off through no fault of the functionals.", "A method without structure_from relaxed the crystal itself. Its time sums all of its runs on this crystal, with any search of magnetic orders. A method with structure_from starts from that ground state, whose runs its time leaves out, and so does one with relaxed_again_from, which then relaxes the crystal by its own method. Runs on elements and free atoms, which many crystals share, are mostly left out too. Machines differ, so like runs' times can differ severalfold. K-points are counted before symmetry."], "measured": [{"quantity": "volume", "value": 35.61, "conditions": "at an unlisted temperature", "source": "Miller et al., Proceedings of the Conference of Rare Earth Research, 2nd, Colorado, page 233, 1962; COD 1541234"}, {"quantity": "a", "value": 6.58, "conditions": "at an unlisted temperature", "source": "Miller et al., Proceedings of the Conference of Rare Earth Research, 2nd, Colorado, page 233, 1962; COD 1541234"}], "calculated": {"the local density approximation": [], "GGAs": [], "GGAs with dispersion forces": [], "meta-GGAs": [], "hybrid functionals": []}, "without_a_value": [{"methods": ["HSE06 in VASP"], "why": "Our set-up doesn't run it."}, {"methods": ["r²SCAN in ABINIT"], "why": "Our set-up doesn't run it."}, {"methods": ["AFQMC on the volume"], "why": "Our set-up doesn't run it: AFQMC isn't set up for Sm, for want of an atomic dataset with which its Hartree–Fock and RPA parts are known to be sound."}], "notes_on_the_results": {"notes_on_several_methods": [{"methods": "all", "note": "This crystal's salt-forming anions can't take three electrons from each Sm, so it may really hold Sm²⁺, with another gap, volume and energy, or lie above a mixture that does."}]}}